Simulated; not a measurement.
{"formula": "Sb2Se3", "space_group": "Pnma", "property": "stiffness", "units": {"bulk modulus": "GPa"}, "notes": ["Crystals usually soften as they warm, so a modulus that is measured at room temperature tends to lie below the true one at 0 K.", "The starting structure is a measured one from the Crystallography Open Database, with 20 atoms in the primitive cell.", "A method without structure_from relaxed the crystal itself. Its time sums all of its runs on this crystal, with any search of magnetic orders. A method with structure_from starts from that ground state, whose runs its time leaves out, and so does one with relaxed_again_from, which then relaxes the crystal by its own method. Runs on elements and free atoms, which many crystals share, are mostly left out too. Machines differ, so like runs' times can differ severalfold. K-points are counted before symmetry."], "measured": [{"quantity": "bulk modulus", "value": 30, "source": "quoted by Lora da Silva et al., arXiv:2206.01025, 2022"}], "calculated": {"hybrid functionals": [{"method": "HSE06+D3, Hill's mean", "program": "dft", "structure_from": "HSE06+D3", "calculation": "small strains in HSE06", "notes": ["The DFT code strained the relaxed crystal in HSE06+D3. Its stresses are corrected for a coarse k-mesh by runs of r²SCAN+rVV10."], "values": {"bulk modulus": 35.9}, "minus_measured": {"bulk modulus": 5.9}, "vCPU_hours": 18, "longest_run": "HSE06+D3 relaxation in a fixed cell for the elastic constants (20 atoms, 6 k-points, 7 steps): 16 min on 16 vCPUs (AMD EPYC)", "time_is_shared_with": ["HSE06+D3, Reuss's bound, as under hydrostatic pressure"]}, {"method": "HSE06+D3, Reuss's bound, as under hydrostatic pressure", "program": "dft", "structure_from": "HSE06+D3", "calculation": "small strains in HSE06", "notes": ["The DFT code strained the relaxed crystal in HSE06+D3. Its stresses are corrected for a coarse k-mesh by runs of r²SCAN+rVV10."], "values": {"bulk modulus": 34.3}, "minus_measured": {"bulk modulus": 4.3}, "vCPU_hours": 18, "longest_run": "HSE06+D3 relaxation in a fixed cell for the elastic constants (20 atoms, 6 k-points, 7 steps): 16 min on 16 vCPUs (AMD EPYC)", "time_is_shared_with": ["HSE06+D3, Hill's mean"]}, {"method": "HSEsol, Hill's mean", "program": "dft", "structure_from": "HSEsol", "calculation": "small strains in a hybrid", "notes": ["The DFT code strained the relaxed crystal in HSEsol. Its stresses are corrected for a coarse k-mesh by runs of r²SCAN."], "values": {"bulk modulus": 25.7}, "minus_measured": {"bulk modulus": -4.3}, "vCPU_hours": 27, "longest_run": "HSEsol relaxation in a fixed cell for the elastic constants (20 atoms, 6 k-points, 7 steps): 24 min on 16 vCPUs (Intel Xeon)", "time_is_shared_with": ["HSEsol, Reuss's bound, as under hydrostatic pressure"]}, {"method": "HSEsol, Reuss's bound, as under hydrostatic pressure", "program": "dft", "structure_from": "HSEsol", "calculation": "small strains in a hybrid", "notes": ["The DFT code strained the relaxed crystal in HSEsol. Its stresses are corrected for a coarse k-mesh by runs of r²SCAN."], "values": {"bulk modulus": 22.8}, "minus_measured": {"bulk modulus": -7.2}, "vCPU_hours": 27, "longest_run": "HSEsol relaxation in a fixed cell for the elastic constants (20 atoms, 6 k-points, 7 steps): 24 min on 16 vCPUs (Intel Xeon)", "time_is_shared_with": ["HSEsol, Hill's mean"]}, {"method": "PBE0, Hill's mean", "program": "dft", "structure_from": "PBE0", "calculation": "small strains in a hybrid", "notes": ["The DFT code strained the relaxed crystal in PBE0. Its stresses are corrected for a coarse k-mesh by runs of r²SCAN."], "values": {"bulk modulus": 15.9}, "minus_measured": {"bulk modulus": -14.1}, "vCPU_hours": 19, "longest_run": "PBE0 relaxation in a fixed cell for the elastic constants (20 atoms, 6 k-points, 8 steps): 16 min on 16 vCPUs (AMD EPYC)", "time_is_shared_with": ["PBE0, Reuss's bound, as under hydrostatic pressure"]}, {"method": "PBE0, Reuss's bound, as under hydrostatic pressure", "program": "dft", "structure_from": "PBE0", "calculation": "small strains in a hybrid", "notes": ["The DFT code strained the relaxed crystal in PBE0. Its stresses are corrected for a coarse k-mesh by runs of r²SCAN."], "values": {"bulk modulus": 12.2}, "minus_measured": {"bulk modulus": -17.8}, "vCPU_hours": 19, "longest_run": "PBE0 relaxation in a fixed cell for the elastic constants (20 atoms, 6 k-points, 8 steps): 16 min on 16 vCPUs (AMD EPYC)", "time_is_shared_with": ["PBE0, Hill's mean"]}, {"method": "r²SCAN0, Hill's mean", "program": "dft", "structure_from": "r²SCAN0", "calculation": "small strains in a hybrid", "notes": ["The DFT code strained the relaxed crystal in r²SCAN0. Its stresses are corrected for a coarse k-mesh by runs of r²SCAN."], "values": {"bulk modulus": 18.0}, "minus_measured": {"bulk modulus": -12.0}, "vCPU_hours": 19, "longest_run": "r²SCAN0 relaxation in a fixed cell for the elastic constants (20 atoms, 6 k-points, 7 steps): 11 min on 16 vCPUs (AMD EPYC)", "time_is_shared_with": ["r²SCAN0, Reuss's bound, as under hydrostatic pressure"]}, {"method": "r²SCAN0, Reuss's bound, as under hydrostatic pressure", "program": "dft", "structure_from": "r²SCAN0", "calculation": "small strains in a hybrid", "notes": ["The DFT code strained the relaxed crystal in r²SCAN0. Its stresses are corrected for a coarse k-mesh by runs of r²SCAN."], "values": {"bulk modulus": 14.6}, "minus_measured": {"bulk modulus": -15.4}, "vCPU_hours": 19, "longest_run": "r²SCAN0 relaxation in a fixed cell for the elastic constants (20 atoms, 6 k-points, 7 steps): 11 min on 16 vCPUs (AMD EPYC)", "time_is_shared_with": ["r²SCAN0, Hill's mean"]}, {"method": "r²SCANh, Hill's mean", "program": "dft", "structure_from": "r²SCANh", "calculation": "small strains in a hybrid", "notes": ["The DFT code strained the relaxed crystal in r²SCANh. Its stresses are corrected for a coarse k-mesh by runs of r²SCAN."], "values": {"bulk modulus": 18.5}, "minus_measured": {"bulk modulus": -11.5}, "vCPU_hours": 18, "longest_run": "r²SCANh relaxation in a fixed cell for the elastic constants (20 atoms, 6 k-points, 6 steps): 11 min on 16 vCPUs (AMD EPYC)", "time_is_shared_with": ["r²SCANh, Reuss's bound, as under hydrostatic pressure"]}, {"method": "r²SCANh, Reuss's bound, as under hydrostatic pressure", "program": "dft", "structure_from": "r²SCANh", "calculation": "small strains in a hybrid", "notes": ["The DFT code strained the relaxed crystal in r²SCANh. Its stresses are corrected for a coarse k-mesh by runs of r²SCAN."], "values": {"bulk modulus": 15.5}, "minus_measured": {"bulk modulus": -14.5}, "vCPU_hours": 18, "longest_run": "r²SCANh relaxation in a fixed cell for the elastic constants (20 atoms, 6 k-points, 6 steps): 11 min on 16 vCPUs (AMD EPYC)", "time_is_shared_with": ["r²SCANh, Hill's mean"]}]}, "without_a_value": [{"methods": ["small strains in a hybrid, on B3LYP"], "why": "It ran, and gave no value of this that we count. Its report says: The crystal is mechanically unstable, and has no moduli: the strain ε₆ lowers its energy. That strain's stiffness is so near zero that a small error could reverse this."}]}